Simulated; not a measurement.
{"formula": "NiGa", "space_group": "Pm-3m", "property": "formation and cohesive energy", "units": {"formation energy": "eV per atom", "cohesive energy": "eV per atom"}, "notes": ["A measured enthalpy of formation is usually for about 298 K, and from the elements in their standard states. It includes zero-point motion and the heat that the compound and its elements take up from 0 K, which a calculated formation energy leaves out.", "The measured volume is a single paper's, mostly at room temperature, and other papers' can differ from it by 1 or 2%.", "The starting structure is a measured one from the Crystallography Open Database, with 2 atoms in the primitive cell.", "A method without structure_from relaxed the crystal itself. Its time sums all of its runs on this crystal, with any search of magnetic orders. A method with structure_from starts from that ground state, whose runs its time leaves out, and so does one with relaxed_again_from, which then relaxes the crystal by its own method. Runs on elements and free atoms, which many crystals share, are mostly left out too. Machines differ, so like runs' times can differ severalfold. K-points are counted before symmetry."], "notes_on_several_methods": [{"methods": ["B3LYP", "HSE06", "HSE06+D3", "HSEsol", "PBE0", "r²SCAN0", "r²SCANh"], "note": "Elemental Ni's magnetic order and energy are in doubt, since its d orbitals have several states. In our tests in HSE06, a ferromagnet of lower symmetry lay 0.05 eV per atom below the cubic one that was compared."}], "measured": [{"quantity": "enthalpy of formation", "value": -0.465, "conditions": "give or take 0.02, by high-temperature direct synthesis calorimetry, taken here to be of the form with space group Pm-3m", "source": "Meschel and Kleppa, Journal of Alloys and Compounds, 1999"}, {"quantity": "cohesive energy", "value": 4.1, "conditions": "as an enthalpy, which we made from the first enthalpy of formation above and the elements' measured enthalpies of atomisation at 298 K", "source": "for the elements, McBride et al., NASA Glenn Coefficients for Calculating Thermodynamic Properties of Individual Species, 2002", "remark": "Vibrations, and the free atoms' spin–orbit coupling, usually put such a value below the cohesive energy that is calculated without them, most of all with light or with heavy elements."}], "calculated": {"learned potentials": [{"method": "MACE-MPA-0 (a learned potential that was trained on PBE), at its own relaxed structure and not DFT's", "program": "UPET 0.3.1; MACE 0.3.16; ASE 3.30", "values": {"formation energy": -0.368}, "minus_measured": {"formation energy": 0.097}, "vCPU_hours": 0.67, "longest_run": "The learned potentials MACE-MPA-0, PET-MAD, PET-OMat and PET-OMATPES, relaxation in each (24 atoms): 57 s on 4 vCPUs (AMD EPYC)", "time_is_shared_with": ["PET-OMATPES", "PET-OMat"]}, {"method": "PET-OMat (a learned potential that was trained on PBE), at its own relaxed structure and not DFT's", "program": "UPET 0.3.1; MACE 0.3.16; ASE 3.30", "values": {"formation energy": -0.353}, "minus_measured": {"formation energy": 0.112}, "vCPU_hours": 0.67, "longest_run": "The learned potentials MACE-MPA-0, PET-MAD, PET-OMat and PET-OMATPES, relaxation in each (24 atoms): 57 s on 4 vCPUs (AMD EPYC)", "time_is_shared_with": ["PET-OMATPES", "MACE-MPA-0"]}, {"method": "PET-OMATPES (a learned potential that was trained on r²SCAN), at its own relaxed structure and not DFT's", "program": "UPET 0.3.1; MACE 0.3.16; ASE 3.30", "values": {"formation energy": -0.362}, "minus_measured": {"formation energy": 0.103}, "vCPU_hours": 0.67, "longest_run": "The learned potentials MACE-MPA-0, PET-MAD, PET-OMat and PET-OMATPES, relaxation in each (24 atoms): 57 s on 4 vCPUs (AMD EPYC)", "time_is_shared_with": ["PET-OMat", "MACE-MPA-0"]}], "the local density approximation": [{"method": "LDA", "program": "our DFT code", "notes": ["Its PAW files were made for PBE, and in tests two programs' LDA formation energies typically differed by 0.01 eV per atom, and by 0.02 in oxides."], "values": {"formation energy": -0.427}, "minus_measured": {"formation energy": 0.038}, "volume_above_measured_percent": -4.6, "vCPU_hours": 0.027, "longest_run": "Our DFT code, LDA relaxation (2 atoms, 9,826 k-points, 4 steps): 5 s on 4 vCPUs (AMD EPYC)"}], "GGAs": [{"method": "AM05", "program": "VASP 6.6.1", "values": {"formation energy": -0.438}, "minus_measured": {"formation energy": 0.027}, "volume_above_measured_percent": -1.5}, {"method": "BLYP", "program": "our DFT code", "values": {"formation energy": -0.186}, "minus_measured": {"formation energy": 0.279}, "volume_above_measured_percent": 9.7, "vCPU_hours": 0.028, "longest_run": "Our DFT code, BLYP relaxation (2 atoms, 8,788 k-points, 5 steps): 6 s on 4 vCPUs (AMD EPYC)"}, {"method": "PBE", "program": "VASP 6.6.1", "values": {"formation energy": -0.35}, "minus_measured": {"formation energy": 0.115}, "volume_above_measured_percent": 3.6}, {"method": "PBE", "program": "our DFT code", "values": {"formation energy": -0.354}, "minus_measured": {"formation energy": 0.111}, "volume_above_measured_percent": 3.3, "vCPU_hours": 0.029, "longest_run": "Our DFT code, PBE relaxation (2 atoms, 8,788 k-points, 4 steps): 5 s on 4 vCPUs (AMD EPYC)"}, {"method": "PBEsol", "program": "our DFT code", "values": {"formation energy": -0.413}, "minus_measured": {"formation energy": 0.052}, "volume_above_measured_percent": -1.4, "vCPU_hours": 0.032, "longest_run": "Our DFT code, PBEsol relaxation (2 atoms, 8,192 k-points, 4 steps): 8 s on 4 vCPUs (Intel Xeon)"}, {"method": "PBEsol", "program": "VASP 6.6.1", "values": {"formation energy": -0.408}, "minus_measured": {"formation energy": 0.057}, "volume_above_measured_percent": -1.1}, {"method": "revPBE", "program": "our DFT code", "values": {"formation energy": -0.338}, "minus_measured": {"formation energy": 0.127}, "volume_above_measured_percent": 5.4, "vCPU_hours": 0.029, "longest_run": "Our DFT code, revPBE relaxation (2 atoms, 3,456 k-points, 5 steps): 5 s on 4 vCPUs (AMD EPYC)"}, {"method": "RPBE", "program": "our DFT code", "values": {"formation energy": -0.332}, "minus_measured": {"formation energy": 0.133}, "volume_above_measured_percent": 6.3, "vCPU_hours": 0.03, "longest_run": "Our DFT code, RPBE relaxation (2 atoms, 8,788 k-points, 4 steps): 8 s on 4 vCPUs (Intel Xeon)"}], "GGAs with dispersion forces": [{"method": "BEEF-vdW", "program": "VASP 6.6.1", "values": {"formation energy": -0.33}, "minus_measured": {"formation energy": 0.135}, "volume_above_measured_percent": 5.3}, {"method": "optB86b-vdW", "program": "VASP 6.6.1", "values": {"formation energy": -0.357}, "minus_measured": {"formation energy": 0.108}, "volume_above_measured_percent": 1.2}, {"method": "optB88-vdW", "program": "VASP 6.6.1", "values": {"formation energy": -0.3}, "minus_measured": {"formation energy": 0.165}, "volume_above_measured_percent": 3.4}, {"method": "PBE+D3", "program": "our DFT code", "values": {"formation energy": -0.416}, "minus_measured": {"formation energy": 0.049}, "volume_above_measured_percent": -0.4, "vCPU_hours": 0.029, "longest_run": "Our DFT code, PBE+D3 single point (2 atoms, 2,916 k-points, spin-polarised, light settings): 5 s on 4 vCPUs (Intel Xeon)"}, {"method": "rev-vdW-DF2", "program": "VASP 6.6.1", "values": {"formation energy": -0.344}, "minus_measured": {"formation energy": 0.121}, "volume_above_measured_percent": 1.7}, {"method": "revPBE+D3", "program": "our DFT code", "values": {"formation energy": -0.455}, "minus_measured": {"formation energy": 0.01}, "volume_above_measured_percent": -1.9, "vCPU_hours": 0.028, "longest_run": "Our DFT code, revPBE+D3 relaxation (2 atoms, 8,192 k-points, 4 steps): 5 s on 4 vCPUs (AMD EPYC)"}, {"method": "rVV10", "program": "VASP 6.6.1", "values": {"formation energy": -0.285}, "minus_measured": {"formation energy": 0.18}, "volume_above_measured_percent": 5.1}, {"method": "vdW-DF-cx", "program": "VASP 6.6.1", "values": {"formation energy": -0.388}, "minus_measured": {"formation energy": 0.077}, "volume_above_measured_percent": -0.3}, {"method": "vdW-DF2", "program": "VASP 6.6.1", "values": {"formation energy": -0.117}, "minus_measured": {"formation energy": 0.348}, "volume_above_measured_percent": 14.5}, {"method": "vdW-DF3-opt2", "program": "VASP 6.6.1", "values": {"formation energy": -0.347}, "minus_measured": {"formation energy": 0.118}, "volume_above_measured_percent": 1.3}, {"method": "BEEF-vdW, with its ensemble's spread", "program": "VASP 6.6.1", "relaxed_again_from": "r²SCAN", "uncertainty_of_the_calculation": {"formation energy": 0.13}, "values": {"formation energy": -0.33}, "minus_measured": {"formation energy": 0.135}}], "meta-GGAs": [{"method": "LAK", "program": "VASP 6.6.1", "values": {"formation energy": -0.278}, "minus_measured": {"formation energy": 0.187}, "volume_above_measured_percent": 3.9}, {"method": "MS2", "program": "VASP 6.6.1", "values": {"formation energy": -0.37}, "minus_measured": {"formation energy": 0.095}, "volume_above_measured_percent": -1.7}, {"method": "OFR2", "program": "VASP 6.6.1", "notes": ["In our tests this functional took one or more elements, which it isn't run on, to energies that seem too low by over 0.1 eV per atom. A compound could do the same."], "values": {"formation energy": -0.348}, "minus_measured": {"formation energy": 0.117}, "volume_above_measured_percent": -1.5}, {"method": "revTPSS", "program": "VASP 6.6.1", "notes": ["In our tests this functional took one or more elements, which it isn't run on, to energies that seem too low by over 0.1 eV per atom. A compound could do the same."], "values": {"formation energy": -0.449}, "minus_measured": {"formation energy": 0.016}, "volume_above_measured_percent": -1.8}, {"method": "r²SCAN", "program": "our DFT code", "values": {"formation energy": -0.361, "cohesive energy": 4.11}, "minus_measured": {"formation energy": 0.104, "cohesive energy": 0.01}, "volume_above_measured_percent": -0.8, "vCPU_hours": 0.03, "longest_run": "Our DFT code, r²SCAN relaxation (2 atoms, 8,192 k-points, 4 steps): 5 s on 4 vCPUs (AMD EPYC)"}, {"method": "r²SCAN", "program": "VASP 6.6.1", "values": {"formation energy": -0.354, "cohesive energy": 4.09}, "minus_measured": {"formation energy": 0.111, "cohesive energy": -0.01}, "volume_above_measured_percent": -0.9}, {"method": "r²SCAN", "program": "ABINIT 10.8.3", "values": {"formation energy": -0.359}, "minus_measured": {"formation energy": 0.106}, "volume_above_measured_percent": -0.3}, {"method": "r²SCAN+D3", "program": "our DFT code", "values": {"formation energy": -0.392}, "minus_measured": {"formation energy": 0.073}, "volume_above_measured_percent": -2.4, "vCPU_hours": 0.031, "longest_run": "Our DFT code, r²SCAN+D3 relaxation (2 atoms, 9,826 k-points, 4 steps): 6 s on 4 vCPUs (AMD EPYC)"}, {"method": "r²SCAN+D4", "program": "our DFT code", "values": {"formation energy": -0.39}, "minus_measured": {"formation energy": 0.075}, "volume_above_measured_percent": -2.0, "vCPU_hours": 0.034, "longest_run": "Our DFT code, r²SCAN+D4 relaxation (2 atoms, 8,192 k-points, 4 steps): 8 s on 4 vCPUs (Intel Xeon)"}, {"method": "r²SCAN+rVV10", "program": "our DFT code", "values": {"formation energy": -0.38, "cohesive energy": 4.35}, "minus_measured": {"formation energy": 0.085, "cohesive energy": 0.25}, "volume_above_measured_percent": -1.9, "vCPU_hours": 0.036, "longest_run": "Our DFT code, r²SCAN+rVV10 relaxation (2 atoms, 8,192 k-points, 4 steps): 9 s on 4 vCPUs (Intel Xeon)"}, {"method": "r²SCAN-L", "program": "VASP 6.6.1", "notes": ["In our tests this functional took one or more elements, which it isn't run on, to energies that seem too low by over 0.1 eV per atom. A compound could do the same."], "values": {"formation energy": -0.305}, "minus_measured": {"formation energy": 0.16}, "volume_above_measured_percent": 1.2}], "hybrid functionals": [{"method": "B3LYP", "program": "our DFT code", "values": {"formation energy": -0.312}, "minus_measured": {"formation energy": 0.153}, "volume_above_measured_percent": 4.3, "vCPU_hours": 2.6, "longest_run": "Our DFT code, B3LYP single point (2 atoms, 2,048 k-points, spin-polarised): 3.3 min on 16 vCPUs (Intel Xeon)"}, {"method": "HSE06", "program": "our DFT code", "values": {"formation energy": -0.44}, "minus_measured": {"formation energy": 0.025}, "volume_above_measured_percent": -0.2, "vCPU_hours": 1.7, "longest_run": "Our DFT code, HSE06 relaxation (2 atoms, 2,048 k-points, 4 steps): 3.3 min on 16 vCPUs (AMD EPYC)", "notes_on_the_results": {"notes": ["Its formation energy is from fcc Ni (space group Fm-3m, antiferromagnetic in the lowest state that our search found in HSE06, unlike the real metal) and α-Ga (space group Cmce)."]}}, {"method": "HSE06+D3", "program": "our DFT code", "values": {"formation energy": -0.547}, "minus_measured": {"formation energy": -0.082}, "volume_above_measured_percent": -4.6, "vCPU_hours": 1.4, "longest_run": "Our DFT code, HSE06+D3 relaxation (2 atoms, 2,048 k-points, 5 steps): 1.8 min on 16 vCPUs (AMD EPYC)"}, {"method": "HSEsol", "program": "our DFT code", "values": {"formation energy": -0.496}, "minus_measured": {"formation energy": -0.031}, "volume_above_measured_percent": -3.3, "vCPU_hours": 1.4, "longest_run": "Our DFT code, HSEsol relaxation (2 atoms, 2,048 k-points, 4 steps): 2.5 min on 16 vCPUs (Intel Xeon)"}, {"method": "PBE0", "program": "our DFT code", "values": {"formation energy": -0.449}, "minus_measured": {"formation energy": 0.016}, "volume_above_measured_percent": -0.4, "vCPU_hours": 1.8, "longest_run": "Our DFT code, PBE0 single point (2 atoms, 2,048 k-points, spin-polarised): 2.4 min on 16 vCPUs (Intel Xeon)", "notes_on_the_results": {"notes": ["Its formation energy is from fcc Ni (space group Fm-3m, antiferromagnetic in the lowest state that our search found in PBE0, unlike the real metal) and α-Ga (space group Cmce)."]}}, {"method": "r²SCAN0", "program": "our DFT code", "values": {"formation energy": -0.361}, "minus_measured": {"formation energy": 0.104}, "volume_above_measured_percent": -2.9, "vCPU_hours": 2.2, "longest_run": "Our DFT code, r²SCAN0 relaxation (2 atoms, 2,048 k-points, 4 steps): 3.6 min on 16 vCPUs (Intel Xeon)", "notes_on_the_results": {"notes": ["Its formation energy is from fcc Ni (space group Fm-3m, antiferromagnetic in the lowest state that our search found in r²SCAN0, unlike the real metal) and α-Ga (space group Cmce)."]}}, {"method": "r²SCANh", "program": "our DFT code", "values": {"formation energy": -0.398}, "minus_measured": {"formation energy": 0.067}, "volume_above_measured_percent": -1.8, "vCPU_hours": 1.7, "longest_run": "Our DFT code, r²SCANh relaxation (2 atoms, 2,048 k-points, 4 steps): 2.8 min on 16 vCPUs (Intel Xeon)"}], "the RPA": [{"method": "RPA", "program": "VASP 6.6.1", "structure_from": "r²SCAN", "uncertainty_of_the_calculation": {"formation energy": 0.04, "cohesive energy": 0.31}, "notes": ["The RPA's orbitals, r²SCAN's and not PBEsol's, were chosen here partly because they matched measured energies and volumes slightly better, in tests that may have included this crystal."], "values": {"formation energy": -0.38, "cohesive energy": 3.87}, "minus_measured": {"formation energy": 0.09, "cohesive energy": -0.23}}]}, "without_a_value": [{"methods": ["PBE+U in our DFT code"], "why": "Our set-up doesn't run it: PBE+U's Hubbard U and elements' energies were fitted to oxides, and don't hold in an alloy."}, {"methods": ["SCAN in VASP"], "why": "Our set-up doesn't run it."}, {"methods": ["AFQMC on cohesion, on r²SCAN in our DFT code"], "why": "Our set-up doesn't run it: This set-up of AFQMC has no energy for a free atom of Ni."}, {"methods": ["diffusion Monte Carlo on cohesion, on r²SCAN in our DFT code"], "why": "Our set-up doesn't run it: As it's set up here, diffusion Monte Carlo takes only an insulator without moments, and this crystal isn't one."}]}